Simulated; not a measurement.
{"formula": "Co3Al2Si3O12", "space_group": "Ia-3d", "property": "cell", "units": {"volume": "Å³ per atom", "a": "Å"}, "notes": ["The measured volume is a single paper's, mostly at room temperature, and other papers' can differ from it by 1 or 2%.", "A calculated cell leaves out zero-point and thermal expansion, unless its method names them.", "The starting structure is a measured one from the Crystallography Open Database, with 80 atoms in the primitive cell.", "The ground states with a U are in r²SCAN+U (U = 2.3 eV on Co) and PBE+U (U = 3.32 eV on Co).", "Each ground state has the lowest of a few collinear magnetic orders, which needn't be the real crystal's.", "A method without structure_from relaxed the crystal itself. Its time sums all of its runs on this crystal, with any search of magnetic orders. A method with structure_from starts from that ground state, whose runs its time leaves out, and so does one with relaxed_again_from, which then relaxes the crystal by its own method. Runs on elements and free atoms, which many crystals share, are mostly left out too. Machines differ, so like runs' times can differ severalfold. K-points are counted before symmetry."], "caution": "Some of these results are doubtful; see the notes after them.", "measured": [{"quantity": "volume", "value": 9.41, "conditions": "at an unlisted temperature", "source": "Ross et al., American Mineralogist 81, 61, 1996; COD 9001715"}, {"quantity": "a", "value": 11.46, "conditions": "at an unlisted temperature", "source": "Ross et al., American Mineralogist 81, 61, 1996; COD 9001715"}], "calculated": {"the local density approximation": [{"method": "LDA", "program": "our DFT code", "values": {"volume": 8.99, "a": 11.287}, "minus_measured": {"volume": -0.42, "a": -0.173}, "volume_above_measured_percent": -4.5, "magnetic_order": "antiferromagnetic", "vCPU_hours": 5.4, "longest_run": "Our DFT code, LDA single point (80 atoms, 3×3×3 k-mesh, spin-polarised, light settings): 2.0 min on 16 vCPUs (Intel Xeon)"}], "GGAs": [{"method": "AM05", "program": "VASP 6.6.1", "values": {"volume": 9.34, "a": 11.431}, "minus_measured": {"volume": -0.07, "a": -0.029}, "volume_above_measured_percent": -0.7, "magnetic_order": "antiferromagnetic"}, {"method": "BLYP", "program": "our DFT code", "values": {"volume": 9.92, "a": 11.665}, "minus_measured": {"volume": 0.51, "a": 0.205}, "volume_above_measured_percent": 5.5, "magnetic_order": "antiferromagnetic", "vCPU_hours": 2.2, "longest_run": "Our DFT code, BLYP single point (80 atoms, 2×2×2 k-mesh, spin-polarised, light settings): 50 s on 4 vCPUs (Intel Xeon)"}, {"method": "PBE", "program": "our DFT code", "values": {"volume": 9.64, "a": 11.556}, "minus_measured": {"volume": 0.23, "a": 0.096}, "volume_above_measured_percent": 2.5, "magnetic_order": "antiferromagnetic", "vCPU_hours": 2.3, "longest_run": "Our DFT code, PBE single point with band energies (80 atoms, 4×4×4 k-mesh, bands at 8 k-points, spin-polarised): 58 s on 16 vCPUs (AMD EPYC)"}, {"method": "PBEsol", "program": "our DFT code", "values": {"volume": 9.3, "a": 11.416}, "minus_measured": {"volume": -0.11, "a": -0.044}, "volume_above_measured_percent": -1.2, "magnetic_order": "antiferromagnetic", "vCPU_hours": 4.8, "longest_run": "Our DFT code, PBEsol single point (160 atoms, 16 k-points, spin-polarised, light settings): 1.9 min on 16 vCPUs (Intel Xeon)"}, {"method": "revPBE", "program": "our DFT code", "values": {"volume": 9.86, "a": 11.642}, "minus_measured": {"volume": 0.45, "a": 0.182}, "volume_above_measured_percent": 4.8, "magnetic_order": "antiferromagnetic", "vCPU_hours": 2.9, "longest_run": "Our DFT code, revPBE single point with band energies (80 atoms, 4×4×4 k-mesh, bands at 8 k-points, spin-polarised): 98 s on 16 vCPUs (Intel Xeon)"}, {"method": "RPBE", "program": "our DFT code", "values": {"volume": 9.94, "a": 11.673}, "minus_measured": {"volume": 0.53, "a": 0.213}, "volume_above_measured_percent": 5.7, "magnetic_order": "antiferromagnetic", "vCPU_hours": 2.8, "longest_run": "Our DFT code, RPBE single point with band energies (80 atoms, 4×4×4 k-mesh, bands at 8 k-points, spin-polarised): 2.3 min on 16 vCPUs (AMD EPYC)"}], "GGAs with dispersion forces": [{"method": "BEEF-vdW", "program": "VASP 6.6.1", "values": {"volume": 9.74, "a": 11.594}, "minus_measured": {"volume": 0.33, "a": 0.134}, "volume_above_measured_percent": 3.6, "magnetic_order": "antiferromagnetic"}, {"method": "optB86b-vdW", "program": "VASP 6.6.1", "values": {"volume": 9.45, "a": 11.478}, "minus_measured": {"volume": 0.04, "a": 0.018}, "volume_above_measured_percent": 0.5, "magnetic_order": "antiferromagnetic"}, {"method": "optB88-vdW", "program": "VASP 6.6.1", "values": {"volume": 9.53, "a": 11.511}, "minus_measured": {"volume": 0.12, "a": 0.051}, "volume_above_measured_percent": 1.3, "magnetic_order": "antiferromagnetic"}, {"method": "PBE+D3", "program": "our DFT code", "caution": "Some of these results are doubtful; see the notes after them.", "values": {"volume": 9.44, "a": 11.473}, "minus_measured": {"volume": 0.03, "a": 0.013}, "volume_above_measured_percent": 0.3, "magnetic_order": "antiferromagnetic", "vCPU_hours": 2.9, "longest_run": "Our DFT code, PBE+D3 single point with band energies (80 atoms, 4×4×4 k-mesh, bands at 22 k-points, spin-polarised): 3.0 min on 16 vCPUs (Intel Xeon)"}, {"method": "rev-vdW-DF2", "program": "VASP 6.6.1", "values": {"volume": 9.47, "a": 11.487}, "minus_measured": {"volume": 0.06, "a": 0.027}, "volume_above_measured_percent": 0.7, "magnetic_order": "antiferromagnetic"}, {"method": "revPBE+D3", "program": "our DFT code", "caution": "Some of these results are doubtful; see the notes after them.", "values": {"volume": 9.44, "a": 11.472}, "minus_measured": {"volume": 0.03, "a": 0.012}, "volume_above_measured_percent": 0.3, "magnetic_order": "antiferromagnetic", "vCPU_hours": 2.9, "longest_run": "Our DFT code, revPBE+D3 single point with band energies (80 atoms, 4×4×4 k-mesh, bands at 23 k-points, spin-polarised): 1.7 min on 16 vCPUs (Intel Xeon)"}, {"method": "rVV10", "program": "VASP 6.6.1", "values": {"volume": 9.71, "a": 11.58}, "minus_measured": {"volume": 0.3, "a": 0.12}, "volume_above_measured_percent": 3.2, "magnetic_order": "antiferromagnetic"}, {"method": "vdW-DF-cx", "program": "VASP 6.6.1", "values": {"volume": 9.38, "a": 11.449}, "minus_measured": {"volume": -0.03, "a": -0.011}, "volume_above_measured_percent": -0.3, "magnetic_order": "antiferromagnetic"}, {"method": "vdW-DF2", "program": "VASP 6.6.1", "values": {"volume": 10.06, "a": 11.719}, "minus_measured": {"volume": 0.65, "a": 0.259}, "volume_above_measured_percent": 6.9, "magnetic_order": "antiferromagnetic"}, {"method": "vdW-DF3-opt2", "program": "VASP 6.6.1", "values": {"volume": 9.43, "a": 11.469}, "minus_measured": {"volume": 0.02, "a": 0.009}, "volume_above_measured_percent": 0.2, "magnetic_order": "antiferromagnetic"}], "meta-GGAs": [{"method": "LAK", "program": "VASP 6.6.1", "values": {"volume": 9.52, "a": 11.506}, "minus_measured": {"volume": 0.11, "a": 0.046}, "volume_above_measured_percent": 1.2, "magnetic_order": "antiferromagnetic"}, {"method": "MS2", "program": "VASP 6.6.1", "values": {"volume": 9.33, "a": 11.429}, "minus_measured": {"volume": -0.08, "a": -0.031}, "volume_above_measured_percent": -0.8, "magnetic_order": "antiferromagnetic"}, {"method": "revTPSS", "program": "VASP 6.6.1", "values": {"volume": 9.41, "a": 11.462}, "minus_measured": {"volume": 0.0, "a": 0.002}, "volume_above_measured_percent": 0.0, "magnetic_order": "antiferromagnetic"}, {"method": "r²SCAN", "program": "our DFT code", "values": {"volume": 9.35, "a": 11.437}, "minus_measured": {"volume": -0.06, "a": -0.023}, "volume_above_measured_percent": -0.6, "magnetic_order": "antiferromagnetic", "vCPU_hours": 3.5, "longest_run": "Our DFT code, r²SCAN single point with band energies (80 atoms, 4×4×4 k-mesh, bands at 23 k-points, spin-polarised): 1.8 min on 16 vCPUs (Intel Xeon)"}, {"method": "r²SCAN", "program": "VASP 6.6.1", "values": {"volume": 9.36, "a": 11.442}, "minus_measured": {"volume": -0.05, "a": -0.018}, "volume_above_measured_percent": -0.5, "magnetic_order": "antiferromagnetic"}, {"method": "r²SCAN+D3", "program": "our DFT code", "caution": "Some of these results are doubtful; see the notes after them.", "values": {"volume": 9.26, "a": 11.401}, "minus_measured": {"volume": -0.15, "a": -0.059}, "volume_above_measured_percent": -1.6, "magnetic_order": "antiferromagnetic", "vCPU_hours": 4.6, "longest_run": "Our DFT code, r²SCAN+D3 single point (80 atoms, 4×4×4 k-mesh, spin-polarised): 3.3 min on 16 vCPUs (Intel Xeon)"}, {"method": "r²SCAN+D4", "program": "our DFT code", "values": {"volume": 9.29, "a": 11.41}, "minus_measured": {"volume": -0.12, "a": -0.05}, "volume_above_measured_percent": -1.3, "magnetic_order": "antiferromagnetic", "vCPU_hours": 4.2, "longest_run": "Our DFT code, r²SCAN+D4 single point with band energies (80 atoms, 4×4×4 k-mesh, bands at 23 k-points, spin-polarised): 2.9 min on 16 vCPUs (Intel Xeon)"}, {"method": "r²SCAN+rVV10", "program": "our DFT code", "values": {"volume": 9.28, "a": 11.408}, "minus_measured": {"volume": -0.13, "a": -0.052}, "volume_above_measured_percent": -1.4, "magnetic_order": "antiferromagnetic", "vCPU_hours": 4.5, "longest_run": "Our DFT code, r²SCAN+rVV10 single point with band energies (80 atoms, 4×4×4 k-mesh, bands at 11 k-points, spin-polarised): 3.0 min on 16 vCPUs (Intel Xeon)"}], "functionals with a Hubbard U": [{"method": "PBE+U", "program": "our DFT code", "values": {"volume": 9.72, "a": 11.585}, "minus_measured": {"volume": 0.31, "a": 0.125}, "volume_above_measured_percent": 3.3, "magnetic_order": "antiferromagnetic", "vCPU_hours": 3.9, "longest_run": "Our DFT code, PBE+U single point (80 atoms, 4×4×4 k-mesh, spin-polarised): 2.3 min on 16 vCPUs (AMD EPYC)"}, {"method": "r²SCAN+U", "program": "our DFT code", "values": {"volume": 9.4, "a": 11.456}, "minus_measured": {"volume": -0.01, "a": -0.004}, "volume_above_measured_percent": -0.1, "magnetic_order": "antiferromagnetic", "vCPU_hours": 4.2, "longest_run": "Our DFT code, r²SCAN+U single point with band energies (80 atoms, 4×4×4 k-mesh, bands at 23 k-points, spin-polarised): 97 s on 16 vCPUs (AMD EPYC)"}, {"method": "r²SCAN+U, at 300 K with vibrations", "program": "Our DFT code; the learned potential PET-OMat", "structure_from": "r²SCAN+U", "calculation": "quasi-harmonic phonons", "magnetic_order_of_its_ground_state": "antiferromagnetic", "notes": ["Learned potentials only chose its wavevectors and screened its stability."], "values": {"volume": 9.54}, "details": {"volume": "and 9.40 without them"}, "minus_measured": {"volume": 0.13}, "vCPU_hours": 18, "longest_run": "Our DFT code, r²SCAN+U single point (160 atoms, 8 k-points, spin-polarised): 8.3 min on 16 vCPUs (AMD EPYC)"}], "hybrid functionals": [{"method": "B3LYP", "program": "our DFT code", "values": {"volume": 9.61, "a": 11.542}, "minus_measured": {"volume": 0.2, "a": 0.082}, "volume_above_measured_percent": 2.2, "magnetic_order": "antiferromagnetic", "vCPU_hours": 15, "longest_run": "Our DFT code, B3LYP single point (80 atoms, 2×2×2 k-mesh, spin-polarised): 5.3 min on 32 vCPUs (AMD EPYC)"}, {"method": "HSE06", "program": "our DFT code", "values": {"volume": 9.38, "a": 11.45}, "minus_measured": {"volume": -0.03, "a": -0.01}, "volume_above_measured_percent": -0.3, "magnetic_order": "antiferromagnetic", "vCPU_hours": 15, "longest_run": "Our DFT code, HSE06 single point (80 atoms, 2×2×2 k-mesh, spin-polarised): 4.7 min on 32 vCPUs (AMD EPYC)"}, {"method": "HSE06+D3", "program": "our DFT code", "caution": "Some of these results are doubtful; see the notes after them.", "values": {"volume": 9.18, "a": 11.366}, "minus_measured": {"volume": -0.23, "a": -0.094}, "volume_above_measured_percent": -2.5, "magnetic_order": "antiferromagnetic", "vCPU_hours": 14, "longest_run": "Our DFT code, HSE06+D3 single point (80 atoms, 2×2×2 k-mesh, spin-polarised): 4.6 min on 32 vCPUs (AMD EPYC)"}, {"method": "HSEsol", "program": "our DFT code", "values": {"volume": 9.15, "a": 11.356}, "minus_measured": {"volume": -0.26, "a": -0.104}, "volume_above_measured_percent": -2.7, "magnetic_order": "antiferromagnetic", "vCPU_hours": 35, "longest_run": "Our DFT code, HSEsol relaxation (80 atoms, 2×2×2 k-mesh, spin-polarised, 5 steps): 17 min on 32 vCPUs (AMD EPYC)"}, {"method": "PBE0", "program": "our DFT code", "values": {"volume": 9.38, "a": 11.448}, "minus_measured": {"volume": -0.03, "a": -0.012}, "volume_above_measured_percent": -0.3, "magnetic_order": "antiferromagnetic", "vCPU_hours": 17, "longest_run": "Our DFT code, PBE0 single point (80 atoms, 2×2×2 k-mesh, spin-polarised): 9.5 min on 32 vCPUs (AMD EPYC)"}, {"method": "r²SCAN0", "program": "our DFT code", "values": {"volume": 9.22, "a": 11.382}, "minus_measured": {"volume": -0.19, "a": -0.078}, "volume_above_measured_percent": -2.0, "magnetic_order": "antiferromagnetic, undecided", "vCPU_hours": 36, "longest_run": "Our DFT code, r²SCAN0 relaxation (80 atoms, 2×2×2 k-mesh, spin-polarised, 4 steps): 22 min on 32 vCPUs (Intel Xeon)"}, {"method": "r²SCANh", "program": "our DFT code", "values": {"volume": 9.29, "a": 11.414}, "minus_measured": {"volume": -0.12, "a": -0.046}, "volume_above_measured_percent": -1.2, "magnetic_order": "antiferromagnetic", "vCPU_hours": 37, "longest_run": "Our DFT code, r²SCANh relaxation (80 atoms, 2×2×2 k-mesh, spin-polarised, 4 steps): 33 min on 32 vCPUs (AMD EPYC)"}]}, "without_a_value": [{"methods": ["SCAN in VASP"], "why": "Our set-up doesn't run it."}, {"methods": ["OFR2 in VASP"], "why": "Our set-up doesn't run it."}, {"methods": ["AFQMC on the volume"], "why": "Our set-up doesn't run it: As it's set up here, AFQMC walks closed shells at one k-point, so it takes only an insulator without moments, and this crystal isn't one."}], "notes_on_the_results": {"notes_on_several_methods": [{"methods": ["PBE+D3", "revPBE+D3", "r²SCAN+D3", "HSE06+D3"], "note": "D3's coefficients change steeply with this crystal's size, which may have given it a false cell, energy, modulus or magnetic order."}]}}